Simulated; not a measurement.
{"formula": "Mg3Al2Si3O12", "space_group": "Ia-3d", "property": "cell", "units": {"volume": "Å³ per atom", "a": "Å"}, "notes": ["The measured volume is a single paper's, mostly at room temperature, and other papers' can differ from it by 1 or 2%.", "A calculated cell leaves out zero-point and thermal expansion, unless its method names them.", "The starting structure is a measured one from the Crystallography Open Database, with 80 atoms in the primitive cell.", "A method without structure_from relaxed the crystal itself. Its time sums all of its runs on this crystal, with any search of magnetic orders. A method with structure_from starts from that ground state, whose runs its time leaves out, and so does one with relaxed_again_from, which then relaxes the crystal by its own method. Runs on elements and free atoms, which many crystals share, are mostly left out too. Machines differ, so like runs' times can differ severalfold. K-points are counted before symmetry."], "measured": [{"quantity": "volume", "value": 9.39, "conditions": "at 300 K", "source": "Pavese et al., American Mineralogist 80, 457, 1995; COD 9001685"}, {"quantity": "a", "value": 11.454, "conditions": "at 300 K", "source": "Pavese et al., American Mineralogist 80, 457, 1995; COD 9001685"}], "calculated": {"the local density approximation": [{"method": "LDA", "program": "our DFT code", "values": {"volume": 9.14, "a": 11.349}, "minus_measured": {"volume": -0.25, "a": -0.105}, "volume_above_measured_percent": -2.7, "vCPU_hours": 0.41, "longest_run": "Our DFT code, LDA single point (80 atoms, 4×4×4 k-mesh): 19 s on 16 vCPUs (Intel Xeon)"}], "GGAs": [{"method": "AM05", "program": "VASP 6.6.1", "values": {"volume": 9.49, "a": 11.492}, "minus_measured": {"volume": 0.1, "a": 0.038}, "volume_above_measured_percent": 1.0}, {"method": "BLYP", "program": "our DFT code", "values": {"volume": 9.87, "a": 11.644}, "minus_measured": {"volume": 0.48, "a": 0.19}, "volume_above_measured_percent": 5.1, "vCPU_hours": 0.32, "longest_run": "Our DFT code, BLYP single point (80 atoms, 3×3×3 k-mesh, spin-polarised): 14 s on 16 vCPUs (AMD EPYC)"}, {"method": "PBE", "program": "VASP 6.6.1", "values": {"volume": 9.68, "a": 11.571}, "minus_measured": {"volume": 0.29, "a": 0.117}, "volume_above_measured_percent": 3.1}, {"method": "PBE", "program": "our DFT code", "values": {"volume": 9.68, "a": 11.571}, "minus_measured": {"volume": 0.29, "a": 0.117}, "volume_above_measured_percent": 3.1, "vCPU_hours": 0.39, "longest_run": "Our DFT code, PBE single point with band energies (80 atoms, 3×3×3 k-mesh, bands at 8 k-points): 31 s on 16 vCPUs (Intel Xeon)"}, {"method": "PBEsol", "program": "our DFT code", "values": {"volume": 9.42, "a": 11.467}, "minus_measured": {"volume": 0.03, "a": 0.013}, "volume_above_measured_percent": 0.3, "vCPU_hours": 0.38, "longest_run": "Our DFT code, PBEsol single point with band energies (80 atoms, 3×3×3 k-mesh, bands at 11 k-points): 23 s on 16 vCPUs (Intel Xeon)"}, {"method": "PBEsol", "program": "VASP 6.6.1", "values": {"volume": 9.44, "a": 11.475}, "minus_measured": {"volume": 0.05, "a": 0.021}, "volume_above_measured_percent": 0.5}, {"method": "revPBE", "program": "our DFT code", "values": {"volume": 9.88, "a": 11.65}, "minus_measured": {"volume": 0.49, "a": 0.196}, "volume_above_measured_percent": 5.2, "vCPU_hours": 0.35, "longest_run": "Our DFT code, revPBE single point with band energies (80 atoms, 3×3×3 k-mesh, bands at 8 k-points): 19 s on 16 vCPUs (Intel Xeon)"}, {"method": "RPBE", "program": "our DFT code", "values": {"volume": 9.94, "a": 11.674}, "minus_measured": {"volume": 0.55, "a": 0.22}, "volume_above_measured_percent": 5.9, "vCPU_hours": 0.33, "longest_run": "Our DFT code, RPBE single point with band energies (80 atoms, 3×3×3 k-mesh, bands at 4 k-points): 18 s on 16 vCPUs (Intel Xeon)"}, {"method": "PBEsol, at 300 K with vibrations, on the crystal relaxed again in that", "program": "Our DFT code; the learned potential PET-OMAD; the learned potential PET-MAD; the learned potential PET-OMat", "relaxed_again_from": "r²SCAN", "calculation": "quasi-harmonic phonons", "notes": ["Learned potentials only chose its wavevectors and screened its stability."], "values": {"volume": 9.57}, "details": {"volume": "and 9.43 without them"}, "minus_measured": {"volume": 0.18}, "vCPU_hours": 4.1, "longest_run": "Our DFT code, PBEsol single point (160 atoms, 8 k-points): 51 s on 16 vCPUs (Intel Xeon)"}], "GGAs with dispersion forces": [{"method": "BEEF-vdW", "program": "VASP 6.6.1", "values": {"volume": 9.7, "a": 11.577}, "minus_measured": {"volume": 0.31, "a": 0.123}, "volume_above_measured_percent": 3.3}, {"method": "optB86b-vdW", "program": "VASP 6.6.1", "values": {"volume": 9.52, "a": 11.506}, "minus_measured": {"volume": 0.13, "a": 0.052}, "volume_above_measured_percent": 1.4}, {"method": "optB88-vdW", "program": "VASP 6.6.1", "values": {"volume": 9.56, "a": 11.522}, "minus_measured": {"volume": 0.17, "a": 0.068}, "volume_above_measured_percent": 1.8}, {"method": "PBE+D3", "program": "our DFT code", "values": {"volume": 9.46, "a": 11.481}, "minus_measured": {"volume": 0.07, "a": 0.027}, "volume_above_measured_percent": 0.7, "vCPU_hours": 0.31, "longest_run": "Our DFT code, PBE+D3 single point with band energies (80 atoms, 3×3×3 k-mesh, bands at 22 k-points): 16 s on 16 vCPUs (AMD EPYC)"}, {"method": "rev-vdW-DF2", "program": "VASP 6.6.1", "values": {"volume": 9.54, "a": 11.512}, "minus_measured": {"volume": 0.15, "a": 0.058}, "volume_above_measured_percent": 1.5}, {"method": "revPBE+D3", "program": "our DFT code", "values": {"volume": 9.43, "a": 11.469}, "minus_measured": {"volume": 0.04, "a": 0.015}, "volume_above_measured_percent": 0.4, "vCPU_hours": 0.6, "longest_run": "Our DFT code, revPBE+D3 relaxation (80 atoms, 3×3×3 k-mesh, 6 steps): 37 s on 16 vCPUs (AMD EPYC)"}, {"method": "rVV10", "program": "VASP 6.6.1", "values": {"volume": 9.7, "a": 11.578}, "minus_measured": {"volume": 0.31, "a": 0.124}, "volume_above_measured_percent": 3.3}, {"method": "vdW-DF-cx", "program": "VASP 6.6.1", "values": {"volume": 9.5, "a": 11.498}, "minus_measured": {"volume": 0.11, "a": 0.044}, "volume_above_measured_percent": 1.2}, {"method": "vdW-DF2", "program": "VASP 6.6.1", "values": {"volume": 9.94, "a": 11.671}, "minus_measured": {"volume": 0.55, "a": 0.217}, "volume_above_measured_percent": 5.8}, {"method": "vdW-DF3-opt2", "program": "VASP 6.6.1", "values": {"volume": 9.5, "a": 11.496}, "minus_measured": {"volume": 0.11, "a": 0.042}, "volume_above_measured_percent": 1.1}], "meta-GGAs": [{"method": "LAK", "program": "VASP 6.6.1", "values": {"volume": 9.43, "a": 11.469}, "minus_measured": {"volume": 0.04, "a": 0.015}, "volume_above_measured_percent": 0.4}, {"method": "MS2", "program": "VASP 6.6.1", "values": {"volume": 9.34, "a": 11.432}, "minus_measured": {"volume": -0.05, "a": -0.022}, "volume_above_measured_percent": -0.6}, {"method": "revTPSS", "program": "VASP 6.6.1", "values": {"volume": 9.49, "a": 11.493}, "minus_measured": {"volume": 0.1, "a": 0.039}, "volume_above_measured_percent": 1.0}, {"method": "r²SCAN", "program": "our DFT code", "values": {"volume": 9.38, "a": 11.449}, "minus_measured": {"volume": -0.01, "a": -0.005}, "volume_above_measured_percent": -0.1, "vCPU_hours": 0.4, "longest_run": "Our DFT code, r²SCAN single point with band energies (80 atoms, 3×3×3 k-mesh, bands at 22 k-points): 23 s on 16 vCPUs (Intel Xeon)"}, {"method": "r²SCAN", "program": "VASP 6.6.1", "values": {"volume": 9.35, "a": 11.438}, "minus_measured": {"volume": -0.04, "a": -0.016}, "volume_above_measured_percent": -0.4}, {"method": "r²SCAN", "program": "ABINIT 10.8.3", "values": {"volume": 9.37, "a": 11.444}, "minus_measured": {"volume": -0.02, "a": -0.01}, "volume_above_measured_percent": -0.3}, {"method": "r²SCAN+D3", "program": "our DFT code", "values": {"volume": 9.28, "a": 11.409}, "minus_measured": {"volume": -0.11, "a": -0.045}, "volume_above_measured_percent": -1.2, "vCPU_hours": 0.55, "longest_run": "Our DFT code, r²SCAN+D3 single point (80 atoms, 3×3×3 k-mesh, spin-polarised): 40 s on 16 vCPUs (AMD EPYC)"}, {"method": "r²SCAN+D4", "program": "our DFT code", "values": {"volume": 9.31, "a": 11.42}, "minus_measured": {"volume": -0.08, "a": -0.034}, "volume_above_measured_percent": -0.9, "vCPU_hours": 0.38, "longest_run": "Our DFT code, r²SCAN+D4 single point with band energies (80 atoms, 3×3×3 k-mesh, bands at 22 k-points): 18 s on 16 vCPUs (AMD EPYC)"}, {"method": "r²SCAN+rVV10", "program": "our DFT code", "values": {"volume": 9.32, "a": 11.423}, "minus_measured": {"volume": -0.07, "a": -0.031}, "volume_above_measured_percent": -0.8, "vCPU_hours": 0.5, "longest_run": "Our DFT code, r²SCAN+rVV10 single point (80 atoms, 3×3×3 k-mesh, spin-polarised): 41 s on 16 vCPUs (AMD EPYC)"}, {"method": "SCAN", "program": "VASP 6.6.1", "values": {"volume": 9.3, "a": 11.415}, "minus_measured": {"volume": -0.09, "a": -0.039}, "volume_above_measured_percent": -1.0}, {"method": "r²SCAN, at 300 K with vibrations", "program": "Our DFT code; the learned potential PET-OMAD; the learned potential PET-MAD; the learned potential PET-OMat", "structure_from": "r²SCAN", "calculation": "quasi-harmonic phonons", "notes": ["Learned potentials only chose its wavevectors and screened its stability."], "values": {"volume": 9.52}, "details": {"volume": "and 9.38 without them"}, "minus_measured": {"volume": 0.13}, "vCPU_hours": 6.3, "longest_run": "Our DFT code, r²SCAN single point (160 atoms, 8 k-points): 1.7 min on 16 vCPUs (Intel Xeon)"}], "hybrid functionals": [{"method": "B3LYP", "program": "our DFT code", "values": {"volume": 9.55, "a": 11.518}, "minus_measured": {"volume": 0.16, "a": 0.064}, "volume_above_measured_percent": 1.7, "vCPU_hours": 1.2, "longest_run": "Our DFT code, B3LYP relaxation (80 atoms, 2×2×2 k-mesh, 6 steps): 2.1 min on 16 vCPUs (AMD EPYC)"}, {"method": "HSE06", "program": "our DFT code", "values": {"volume": 9.37, "a": 11.446}, "minus_measured": {"volume": -0.02, "a": -0.008}, "volume_above_measured_percent": -0.2, "vCPU_hours": 1.0, "longest_run": "Our DFT code, HSE06 relaxation (80 atoms, 2×2×2 k-mesh, 4 steps): 62 s on 16 vCPUs (AMD EPYC)"}, {"method": "HSE06", "program": "VASP 6.6.1", "values": {"volume": 9.37, "a": 11.444}, "minus_measured": {"volume": -0.02, "a": -0.01}, "volume_above_measured_percent": -0.3}, {"method": "HSE06+D3", "program": "our DFT code", "values": {"volume": 9.15, "a": 11.353}, "minus_measured": {"volume": -0.24, "a": -0.101}, "volume_above_measured_percent": -2.6, "vCPU_hours": 1.3, "longest_run": "Our DFT code, HSE06+D3 relaxation (80 atoms, 2×2×2 k-mesh, 6 steps): 74 s on 16 vCPUs (AMD EPYC)"}, {"method": "HSEsol", "program": "our DFT code", "values": {"volume": 9.2, "a": 11.375}, "minus_measured": {"volume": -0.19, "a": -0.079}, "volume_above_measured_percent": -2.1, "vCPU_hours": 4.0, "longest_run": "Our DFT code, HSEsol relaxation (80 atoms, 2×2×2 k-mesh, 4 steps): 10 min on 16 vCPUs (Intel Xeon)"}, {"method": "PBE0", "program": "our DFT code", "values": {"volume": 9.37, "a": 11.445}, "minus_measured": {"volume": -0.02, "a": -0.009}, "volume_above_measured_percent": -0.2, "vCPU_hours": 1.1, "longest_run": "Our DFT code, PBE0 relaxation (80 atoms, 2×2×2 k-mesh, 4 steps): 2.3 min on 16 vCPUs (Intel Xeon)"}, {"method": "r²SCAN0", "program": "our DFT code", "values": {"volume": 9.21, "a": 11.379}, "minus_measured": {"volume": -0.18, "a": -0.075}, "volume_above_measured_percent": -2.0, "vCPU_hours": 1.1, "longest_run": "Our DFT code, r²SCAN0 relaxation (80 atoms, 2×2×2 k-mesh, 6 steps): 93 s on 16 vCPUs (AMD EPYC)"}, {"method": "r²SCANh", "program": "our DFT code", "values": {"volume": 9.31, "a": 11.42}, "minus_measured": {"volume": -0.08, "a": -0.034}, "volume_above_measured_percent": -0.9, "vCPU_hours": 1.1, "longest_run": "Our DFT code, r²SCANh relaxation (80 atoms, 2×2×2 k-mesh, 5 steps): 97 s on 16 vCPUs (AMD EPYC)"}]}, "without_a_value": [{"methods": ["r²SCAN-L in VASP"], "why": "Our set-up doesn't run it."}, {"methods": ["OFR2 in VASP"], "why": "Our set-up doesn't run it."}, {"methods": ["AFQMC on the volume, on r²SCAN in our DFT code"], "why": "Our set-up doesn't run it: Its cell has over 168 electrons to be walked, which is too many for the memory that a run is given here."}]}